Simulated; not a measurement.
{"formula": "Li2ZnSnSe4", "space_group": "Pc", "property": "cell", "units": {"volume": "Å³ per atom", "a": "Å", "b": "Å", "c": "Å", "β": "degrees"}, "notes": ["The measured volume is a single paper's, mostly at room temperature, and other papers' can differ from it by 1 or 2%.", "A calculated cell leaves out zero-point and thermal expansion, unless its method names them.", "The starting structure is a measured one from the Crystallography Open Database, with 16 atoms in the primitive cell.", "The measured cell has been carried to the calculated one's setting, which needn't be its paper's.", "A method without structure_from relaxed the crystal itself. Its time sums all of its runs on this crystal, with any search of magnetic orders. A method with structure_from starts from that ground state, whose runs its time leaves out, and so does one with relaxed_again_from, which then relaxes the crystal by its own method. Runs on elements and free atoms, which many crystals share, are mostly left out too. Machines differ, so like runs' times can differ severalfold. K-points are counted before symmetry."], "measured": [{"quantity": "volume", "value": 24.45, "conditions": "at an unlisted temperature", "source": "Zhang et al., Dalton Transactions, 2015; COD 7035178"}, {"quantity": "a", "value": 6.685, "conditions": "at an unlisted temperature", "source": "Zhang et al., Dalton Transactions, 2015; COD 7035178"}, {"quantity": "b", "value": 7.03, "conditions": "at an unlisted temperature", "source": "Zhang et al., Dalton Transactions, 2015; COD 7035178"}, {"quantity": "c", "value": 10.671, "conditions": "at an unlisted temperature", "source": "Zhang et al., Dalton Transactions, 2015; COD 7035178"}, {"quantity": "β", "value": 128.74, "conditions": "at an unlisted temperature", "source": "Zhang et al., Dalton Transactions, 2015; COD 7035178"}], "calculated": {"the local density approximation": [{"method": "LDA", "program": "our DFT code", "values": {"volume": 23.36, "a": 6.596, "b": 6.93, "c": 10.502, "β": 128.87}, "minus_measured": {"volume": -1.09, "a": -0.089, "b": -0.1, "c": -0.169, "β": 0.13}, "volume_above_measured_percent": -4.4, "vCPU_hours": 0.2, "longest_run": "Our DFT code, LDA single point (16 atoms, 96 k-points): 56 s on 4 vCPUs (Intel Xeon)"}], "GGAs": [{"method": "AM05", "program": "VASP 6.6.1", "values": {"volume": 24.9, "a": 6.727, "b": 7.062, "c": 10.747, "β": 128.71}, "minus_measured": {"volume": 0.45, "a": 0.042, "b": 0.032, "c": 0.076, "β": -0.03}, "volume_above_measured_percent": 1.9}, {"method": "BLYP", "program": "our DFT code", "values": {"volume": 26.98, "a": 6.928, "b": 7.275, "c": 11.011, "β": 128.93}, "minus_measured": {"volume": 2.53, "a": 0.243, "b": 0.245, "c": 0.34, "β": 0.19}, "volume_above_measured_percent": 10.4, "vCPU_hours": 0.26, "longest_run": "Our DFT code, BLYP single point with band energies (16 atoms, 24 k-points, bands at 10 k-points): 32 s on 4 vCPUs (Intel Xeon)"}, {"method": "PBE", "program": "VASP 6.6.1", "values": {"volume": 25.59, "a": 6.796, "b": 7.139, "c": 10.83, "β": 128.82}, "minus_measured": {"volume": 1.14, "a": 0.111, "b": 0.109, "c": 0.159, "β": 0.08}, "volume_above_measured_percent": 4.7}, {"method": "PBE", "program": "our DFT code", "values": {"volume": 25.58, "a": 6.794, "b": 7.142, "c": 10.821, "β": 128.8}, "minus_measured": {"volume": 1.13, "a": 0.109, "b": 0.112, "c": 0.15, "β": 0.06}, "volume_above_measured_percent": 4.6, "vCPU_hours": 0.2, "longest_run": "Our DFT code, PBE single point (16 atoms, 96 k-points): 57 s on 4 vCPUs (Intel Xeon)"}, {"method": "PBEsol", "program": "our DFT code", "values": {"volume": 24.39, "a": 6.682, "b": 7.02, "c": 10.666, "β": 128.73}, "minus_measured": {"volume": -0.06, "a": -0.003, "b": -0.01, "c": -0.005, "β": -0.01}, "volume_above_measured_percent": -0.2, "vCPU_hours": 0.24, "longest_run": "Our DFT code, PBEsol single point (16 atoms, 96 k-points): 62 s on 4 vCPUs (Intel Xeon)"}, {"method": "PBEsol", "program": "VASP 6.6.1", "values": {"volume": 24.42, "a": 6.69, "b": 7.025, "c": 10.669, "β": 128.8}, "minus_measured": {"volume": -0.03, "a": 0.005, "b": -0.005, "c": -0.002, "β": 0.06}, "volume_above_measured_percent": -0.1}, {"method": "revPBE", "program": "our DFT code", "values": {"volume": 26.55, "a": 6.874, "b": 7.223, "c": 10.969, "β": 128.74}, "minus_measured": {"volume": 2.1, "a": 0.189, "b": 0.193, "c": 0.298, "β": 0.0}, "volume_above_measured_percent": 8.6, "vCPU_hours": 0.37, "longest_run": "Our DFT code, revPBE single point (16 atoms, 96 k-points): 70 s on 4 vCPUs (Intel Xeon)"}, {"method": "RPBE", "program": "our DFT code", "values": {"volume": 26.78, "a": 6.895, "b": 7.246, "c": 10.999, "β": 128.75}, "minus_measured": {"volume": 2.33, "a": 0.21, "b": 0.216, "c": 0.328, "β": 0.01}, "volume_above_measured_percent": 9.6, "vCPU_hours": 0.2, "longest_run": "Our DFT code, RPBE single point (16 atoms, 36 k-points, spin-polarised): 32 s on 4 vCPUs (AMD EPYC)"}], "GGAs with dispersion forces": [{"method": "BEEF-vdW", "program": "VASP 6.6.1", "values": {"volume": 25.87, "a": 6.835, "b": 7.172, "c": 10.857, "β": 128.95}, "minus_measured": {"volume": 1.42, "a": 0.15, "b": 0.142, "c": 0.186, "β": 0.21}, "volume_above_measured_percent": 5.8}, {"method": "optB86b-vdW", "program": "VASP 6.6.1", "values": {"volume": 24.86, "a": 6.744, "b": 7.072, "c": 10.721, "β": 128.94}, "minus_measured": {"volume": 0.41, "a": 0.059, "b": 0.042, "c": 0.05, "β": 0.2}, "volume_above_measured_percent": 1.7}, {"method": "optB88-vdW", "program": "VASP 6.6.1", "values": {"volume": 25.14, "a": 6.776, "b": 7.105, "c": 10.753, "β": 129.01}, "minus_measured": {"volume": 0.69, "a": 0.091, "b": 0.075, "c": 0.082, "β": 0.27}, "volume_above_measured_percent": 2.8}, {"method": "PBE+D3", "program": "our DFT code", "values": {"volume": 24.09, "a": 6.674, "b": 7.009, "c": 10.596, "β": 128.95}, "minus_measured": {"volume": -0.36, "a": -0.011, "b": -0.021, "c": -0.075, "β": 0.21}, "volume_above_measured_percent": -1.5, "vCPU_hours": 0.31, "longest_run": "Our DFT code, PBE+D3 single point (16 atoms, 96 k-points): 57 s on 4 vCPUs (Intel Xeon)"}, {"method": "rev-vdW-DF2", "program": "VASP 6.6.1", "values": {"volume": 24.92, "a": 6.752, "b": 7.08, "c": 10.729, "β": 128.96}, "minus_measured": {"volume": 0.47, "a": 0.067, "b": 0.05, "c": 0.058, "β": 0.22}, "volume_above_measured_percent": 2.0}, {"method": "revPBE+D3", "program": "our DFT code", "values": {"volume": 23.56, "a": 6.635, "b": 6.961, "c": 10.509, "β": 129.04}, "minus_measured": {"volume": -0.89, "a": -0.05, "b": -0.069, "c": -0.162, "β": 0.3}, "volume_above_measured_percent": -3.6, "vCPU_hours": 0.34, "longest_run": "Our DFT code, revPBE+D3 single point with band energies (16 atoms, 36 k-points, bands at 84 k-points): 39 s on 16 vCPUs (AMD EPYC)"}, {"method": "rVV10", "program": "VASP 6.6.1", "values": {"volume": 25.46, "a": 6.808, "b": 7.142, "c": 10.789, "β": 129.07}, "minus_measured": {"volume": 1.01, "a": 0.123, "b": 0.112, "c": 0.118, "β": 0.33}, "volume_above_measured_percent": 4.1}, {"method": "vdW-DF-cx", "program": "VASP 6.6.1", "values": {"volume": 24.76, "a": 6.727, "b": 7.054, "c": 10.72, "β": 128.84}, "minus_measured": {"volume": 0.31, "a": 0.042, "b": 0.024, "c": 0.049, "β": 0.1}, "volume_above_measured_percent": 1.3}, {"method": "vdW-DF2", "program": "VASP 6.6.1", "values": {"volume": 27.06, "a": 6.955, "b": 7.291, "c": 11.004, "β": 129.11}, "minus_measured": {"volume": 2.61, "a": 0.27, "b": 0.261, "c": 0.333, "β": 0.37}, "volume_above_measured_percent": 10.7}, {"method": "vdW-DF3-opt2", "program": "VASP 6.6.1", "values": {"volume": 24.71, "a": 6.735, "b": 7.061, "c": 10.695, "β": 128.98}, "minus_measured": {"volume": 0.26, "a": 0.05, "b": 0.031, "c": 0.024, "β": 0.24}, "volume_above_measured_percent": 1.1}], "meta-GGAs": [{"method": "LAK", "program": "VASP 6.6.1", "values": {"volume": 25.94, "a": 6.838, "b": 7.172, "c": 10.872, "β": 128.89}, "minus_measured": {"volume": 1.49, "a": 0.153, "b": 0.142, "c": 0.201, "β": 0.15}, "volume_above_measured_percent": 6.1}, {"method": "MS2", "program": "VASP 6.6.1", "values": {"volume": 24.7, "a": 6.722, "b": 7.062, "c": 10.695, "β": 128.89}, "minus_measured": {"volume": 0.25, "a": 0.037, "b": 0.032, "c": 0.024, "β": 0.15}, "volume_above_measured_percent": 1.0}, {"method": "r²SCAN", "program": "our DFT code", "values": {"volume": 24.89, "a": 6.732, "b": 7.068, "c": 10.738, "β": 128.78}, "minus_measured": {"volume": 0.44, "a": 0.047, "b": 0.038, "c": 0.067, "β": 0.04}, "volume_above_measured_percent": 1.8, "vCPU_hours": 0.24, "longest_run": "Our DFT code, r²SCAN single point (16 atoms, 36 k-points, spin-polarised): 24 s on 4 vCPUs (AMD EPYC)"}, {"method": "r²SCAN", "program": "VASP 6.6.1", "values": {"volume": 24.9, "a": 6.737, "b": 7.069, "c": 10.737, "β": 128.81}, "minus_measured": {"volume": 0.45, "a": 0.052, "b": 0.039, "c": 0.066, "β": 0.07}, "volume_above_measured_percent": 1.9}, {"method": "r²SCAN+D3", "program": "our DFT code", "values": {"volume": 24.29, "a": 6.682, "b": 7.015, "c": 10.643, "β": 128.84}, "minus_measured": {"volume": -0.16, "a": -0.003, "b": -0.015, "c": -0.028, "β": 0.1}, "volume_above_measured_percent": -0.6, "vCPU_hours": 0.22, "longest_run": "Our DFT code, r²SCAN+D3 single point with band energies (16 atoms, 36 k-points, bands at 6 k-points): 36 s on 4 vCPUs (Intel Xeon)"}, {"method": "r²SCAN+D4", "program": "our DFT code", "values": {"volume": 24.52, "a": 6.699, "b": 7.035, "c": 10.681, "β": 128.79}, "minus_measured": {"volume": 0.07, "a": 0.014, "b": 0.005, "c": 0.01, "β": 0.05}, "volume_above_measured_percent": 0.3, "vCPU_hours": 0.25, "longest_run": "Our DFT code, r²SCAN+D4 single point (16 atoms, 36 k-points, spin-polarised): 69 s on 4 vCPUs (Intel Xeon)"}, {"method": "r²SCAN+rVV10", "program": "our DFT code", "values": {"volume": 24.43, "a": 6.695, "b": 7.026, "c": 10.668, "β": 128.83}, "minus_measured": {"volume": -0.02, "a": 0.01, "b": -0.004, "c": -0.003, "β": 0.09}, "volume_above_measured_percent": -0.1, "vCPU_hours": 0.32, "longest_run": "Our DFT code, r²SCAN+rVV10 single point with band energies (16 atoms, 36 k-points, bands at 6 k-points): 40 s on 4 vCPUs (Intel Xeon)"}, {"method": "SCAN", "program": "VASP 6.6.1", "values": {"volume": 24.67, "a": 6.72, "b": 7.048, "c": 10.701, "β": 128.86}, "minus_measured": {"volume": 0.22, "a": 0.035, "b": 0.018, "c": 0.03, "β": 0.12}, "volume_above_measured_percent": 0.9}], "hybrid functionals": [{"method": "B3LYP", "program": "our DFT code", "values": {"volume": 26.07, "a": 6.847, "b": 7.188, "c": 10.891, "β": 128.9}, "minus_measured": {"volume": 1.62, "a": 0.162, "b": 0.158, "c": 0.22, "β": 0.16}, "volume_above_measured_percent": 6.6, "vCPU_hours": 0.9, "longest_run": "Our DFT code, B3LYP single point with band energies (16 atoms, 24 k-points, bands at 2 k-points): 75 s on 16 vCPUs (Intel Xeon)"}, {"method": "HSE06", "program": "our DFT code", "values": {"volume": 25.0, "a": 6.741, "b": 7.082, "c": 10.751, "β": 128.8}, "minus_measured": {"volume": 0.55, "a": 0.056, "b": 0.052, "c": 0.08, "β": 0.06}, "volume_above_measured_percent": 2.3, "vCPU_hours": 0.99, "longest_run": "Our DFT code, HSE06 relaxation (16 atoms, 18 k-points, 4 steps): 71 s on 16 vCPUs (AMD EPYC)"}, {"method": "HSE06", "program": "VASP 6.6.1", "values": {"volume": 24.86, "a": 6.727, "b": 7.073, "c": 10.728, "β": 128.82}, "minus_measured": {"volume": 0.41, "a": 0.042, "b": 0.043, "c": 0.057, "β": 0.08}, "volume_above_measured_percent": 1.7}, {"method": "HSE06+D3", "program": "our DFT code", "values": {"volume": 23.42, "a": 6.61, "b": 6.944, "c": 10.495, "β": 128.94}, "minus_measured": {"volume": -1.03, "a": -0.075, "b": -0.086, "c": -0.176, "β": 0.2}, "volume_above_measured_percent": -4.2, "vCPU_hours": 1.0, "longest_run": "Our DFT code, HSE06 single point with band energies (16 atoms, 36 k-points, bands at 3 k-points): 76 s on 16 vCPUs (AMD EPYC)"}, {"method": "HSEsol", "program": "our DFT code", "values": {"volume": 24.23, "a": 6.667, "b": 7.005, "c": 10.642, "β": 128.73}, "minus_measured": {"volume": -0.22, "a": -0.018, "b": -0.025, "c": -0.029, "β": -0.01}, "volume_above_measured_percent": -0.9, "vCPU_hours": 2.8, "longest_run": "Our DFT code, HSEsol relaxation (16 atoms, 18 k-points, 4 steps): 4.8 min on 16 vCPUs (AMD EPYC)"}, {"method": "PBE0", "program": "our DFT code", "values": {"volume": 24.94, "a": 6.736, "b": 7.076, "c": 10.743, "β": 128.8}, "minus_measured": {"volume": 0.49, "a": 0.051, "b": 0.046, "c": 0.072, "β": 0.06}, "volume_above_measured_percent": 2.0, "vCPU_hours": 0.84, "longest_run": "Our DFT code, PBE0 single point with band energies (16 atoms, 36 k-points, bands at 3 k-points): 56 s on 16 vCPUs (AMD EPYC)"}, {"method": "r²SCAN0", "program": "our DFT code", "values": {"volume": 24.62, "a": 6.704, "b": 7.043, "c": 10.696, "β": 128.75}, "minus_measured": {"volume": 0.17, "a": 0.019, "b": 0.013, "c": 0.025, "β": 0.01}, "volume_above_measured_percent": 0.7, "vCPU_hours": 1.1, "longest_run": "Our DFT code, r²SCAN0 relaxation (16 atoms, 18 k-points, 5 steps): 98 s on 16 vCPUs (AMD EPYC)"}, {"method": "r²SCANh", "program": "our DFT code", "values": {"volume": 24.78, "a": 6.724, "b": 7.055, "c": 10.724, "β": 128.8}, "minus_measured": {"volume": 0.33, "a": 0.039, "b": 0.025, "c": 0.053, "β": 0.06}, "volume_above_measured_percent": 1.4, "vCPU_hours": 0.78, "longest_run": "Our DFT code, r²SCANh relaxation (16 atoms, 18 k-points, 4 steps): 62 s on 16 vCPUs (AMD EPYC)"}]}, "without_a_value": [{"methods": ["r²SCAN in ABINIT"], "why": "It gave no result. The electrons did not reach self-consistency."}, {"methods": ["revTPSS in VASP"], "why": "Our set-up doesn't run it."}, {"methods": ["r²SCAN-L in VASP"], "why": "Our set-up doesn't run it."}, {"methods": ["OFR2 in VASP"], "why": "Our set-up doesn't run it."}]}